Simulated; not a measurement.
{"formula": "Ta2AlC", "space_group": "P6_3/mmc", "property": "stiffness", "units": {"bulk modulus": "GPa", "isotropic shear modulus": "GPa", "isotropic Young's modulus": "GPa", "hardness": "GPa"}, "notes": ["Crystals usually soften as they warm, so a modulus that is measured at room temperature tends to lie below the true one at 0 K.", "A hardness depends on the load, and on the sample's defects and grain size.", "The starting structure is a calculated one from the Materials Project, with 8 atoms in the primitive cell.", "A method without structure_from relaxed the crystal itself. Its time sums all of its runs on this crystal, with any search of magnetic orders. A method with structure_from starts from that ground state, whose runs its time leaves out, and so does one with relaxed_again_from, which then relaxes the crystal by its own method. Runs on elements and free atoms, which many crystals share, are mostly left out too. Machines differ, so like runs' times can differ severalfold. K-points are counted before symmetry."], "notes_on_several_methods": [{"methods": ["B3LYP", "PBE0", "r²SCAN0", "r²SCANh"], "note": "With unscreened exchange a metal's shear constants may be further off."}, {"methods": ["B3LYP", "HSE06", "HSE06+D3", "HSEsol", "PBE0", "r²SCAN0", "r²SCANh"], "note": "Those differ slightly, which adds to the error of any difference between the runs, and can by itself fail a check."}], "caution": "Some of these results are doubtful; see the notes after them.", "measured": [{"quantity": "bulk modulus", "value": 251, "conditions": "by compression in a diamond-anvil cell", "source": "Manoun et al., Physical Review B, 2006"}, {"quantity": "isotropic shear modulus", "value": 121, "conditions": "on a hot-pressed polycrystal", "source": "quoted by Stikkelman, thesis, 2016"}, {"quantity": "isotropic Young's modulus", "value": 292, "conditions": "on a hot-pressed polycrystal", "source": "quoted by Stikkelman, thesis, 2016"}, {"quantity": "hardness", "value": 4.4, "conditions": "a Vickers hardness, on a hot-pressed polycrystal", "source": "quoted by Stikkelman, thesis, 2016"}], "calculated": {"learned potentials": [{"method": "PET-OMAD, Reuss's bound at 300 K, on a structure that the potential relaxed and DFT didn't", "program": "the learned potential PET-OMAD", "relaxed_again_from": "r²SCAN", "calculation": "quasi-harmonic phonons in a learned potential", "values": {"bulk modulus": 180}, "details": {"bulk modulus": "and 187.4 at 0 K without vibrations"}, "minus_measured": {"bulk modulus": -71}, "vCPU_hours": 0.1, "longest_run": "The learned potential PET-OMAD, relaxation, and quasi-harmonic phonons in supercells (8-atom unit cell): 82 s on 4 vCPUs (Intel Xeon)"}, {"method": "PET-OMat, Reuss's bound at 300 K, on a structure that the potential relaxed and DFT didn't", "program": "the learned potential PET-OMat", "relaxed_again_from": "r²SCAN", "calculation": "quasi-harmonic phonons in a learned potential", "values": {"bulk modulus": 184}, "details": {"bulk modulus": "and 186.9 at 0 K without vibrations"}, "minus_measured": {"bulk modulus": -67}, "vCPU_hours": 0.1, "longest_run": "The learned potential PET-OMat, relaxation, and quasi-harmonic phonons in supercells (8-atom unit cell): 86 s on 4 vCPUs (Intel Xeon)"}], "the local density approximation": [{"method": "LDA", "program": "our DFT code", "structure_from": "LDA", "calculation": "small strains", "values": {"bulk modulus": 213, "isotropic shear modulus": 134, "isotropic Young's modulus": 333}, "minus_measured": {"bulk modulus": -38, "isotropic shear modulus": 13, "isotropic Young's modulus": 41}, "vCPU_hours": 0.38, "longest_run": "Our DFT code, LDA relaxation in a fixed cell for the elastic constants (8 atoms, 2,420 k-points, 4 steps): 41 s on 16 vCPUs (Intel Xeon)"}], "GGAs": [{"method": "AM05", "program": "VASP 6.6.1", "structure_from": "AM05", "calculation": "small strains", "values": {"bulk modulus": 207, "isotropic shear modulus": 133, "isotropic Young's modulus": 328}, "minus_measured": {"bulk modulus": -44, "isotropic shear modulus": 12, "isotropic Young's modulus": 36}}, {"method": "BLYP", "program": "our DFT code", "structure_from": "BLYP", "calculation": "small strains", "values": {"bulk modulus": 178, "isotropic shear modulus": 109, "isotropic Young's modulus": 272}, "minus_measured": {"bulk modulus": -73, "isotropic shear modulus": -12, "isotropic Young's modulus": -20}, "vCPU_hours": 0.46, "longest_run": "Our DFT code, BLYP relaxation in a fixed cell for the elastic constants (8 atoms, 2,420 k-points, 5 steps): 59 s on 16 vCPUs (AMD EPYC)"}, {"method": "PBE", "program": "our DFT code", "structure_from": "PBE", "calculation": "small strains", "values": {"bulk modulus": 195, "isotropic shear modulus": 124, "isotropic Young's modulus": 306}, "minus_measured": {"bulk modulus": -56, "isotropic shear modulus": 3, "isotropic Young's modulus": 14}, "vCPU_hours": 0.48, "longest_run": "Our DFT code, PBE relaxation in a fixed cell for the elastic constants (8 atoms, 2,420 k-points, 4 steps): 42 s on 16 vCPUs (Intel Xeon)"}, {"method": "PBEsol", "program": "our DFT code", "structure_from": "PBEsol", "calculation": "small strains", "values": {"bulk modulus": 205, "isotropic shear modulus": 131, "isotropic Young's modulus": 323}, "minus_measured": {"bulk modulus": -46, "isotropic shear modulus": 10, "isotropic Young's modulus": 31}, "vCPU_hours": 0.33, "longest_run": "Our DFT code, PBEsol relaxation in a fixed cell for the elastic constants (8 atoms, 2,420 k-points, 4 steps): 32 s on 16 vCPUs (AMD EPYC)"}, {"method": "PBEsol, Reuss's bound at 300 K, on the crystal relaxed again in that", "program": "Our DFT code; the learned potential PET-OMAD; the learned potential PET-MAD; the learned potential PET-OMat", "relaxed_again_from": "r²SCAN", "calculation": "quasi-harmonic phonons", "notes": ["Learned potentials only chose its wavevectors and screened its stability."], "values": {"bulk modulus": 198}, "details": {"bulk modulus": "and 203.4 at 0 K without vibrations"}, "minus_measured": {"bulk modulus": -53}, "vCPU_hours": 1.8, "longest_run": "Our DFT code, PBEsol single point (32 atoms, 72 k-points): 37 s on 16 vCPUs (AMD EPYC)"}, {"method": "revPBE", "program": "our DFT code", "structure_from": "revPBE", "calculation": "small strains", "values": {"bulk modulus": 190, "isotropic shear modulus": 121, "isotropic Young's modulus": 299}, "minus_measured": {"bulk modulus": -61, "isotropic shear modulus": 0, "isotropic Young's modulus": 7}, "vCPU_hours": 0.38, "longest_run": "Our DFT code, revPBE relaxation in a fixed cell for the elastic constants (8 atoms, 2,420 k-points, 5 steps): 47 s on 16 vCPUs (Intel Xeon)"}, {"method": "RPBE", "program": "our DFT code", "structure_from": "RPBE", "calculation": "small strains", "values": {"bulk modulus": 188, "isotropic shear modulus": 120, "isotropic Young's modulus": 297}, "minus_measured": {"bulk modulus": -63, "isotropic shear modulus": -1, "isotropic Young's modulus": 5}, "vCPU_hours": 0.38, "longest_run": "Our DFT code, RPBE relaxation in a fixed cell for the elastic constants (8 atoms, 2,420 k-points, 4 steps): 43 s on 16 vCPUs (AMD EPYC)"}], "GGAs with dispersion forces": [{"method": "BEEF-vdW", "program": "VASP 6.6.1", "structure_from": "BEEF-vdW", "calculation": "small strains", "values": {"bulk modulus": 197, "isotropic shear modulus": 125, "isotropic Young's modulus": 309}, "minus_measured": {"bulk modulus": -54, "isotropic shear modulus": 4, "isotropic Young's modulus": 17}}, {"method": "optB86b-vdW", "program": "VASP 6.6.1", "structure_from": "optB86b-vdW", "calculation": "small strains", "values": {"bulk modulus": 200, "isotropic shear modulus": 125, "isotropic Young's modulus": 311}, "minus_measured": {"bulk modulus": -51, "isotropic shear modulus": 4, "isotropic Young's modulus": 19}}, {"method": "optB88-vdW", "program": "VASP 6.6.1", "structure_from": "optB88-vdW", "calculation": "small strains", "values": {"bulk modulus": 195, "isotropic shear modulus": 120, "isotropic Young's modulus": 299}, "minus_measured": {"bulk modulus": -56, "isotropic shear modulus": -1, "isotropic Young's modulus": 7}}, {"method": "PBE+D3", "program": "our DFT code", "structure_from": "PBE+D3", "calculation": "small strains", "values": {"bulk modulus": 208, "isotropic shear modulus": 132, "isotropic Young's modulus": 328}, "minus_measured": {"bulk modulus": -43, "isotropic shear modulus": 11, "isotropic Young's modulus": 36}, "vCPU_hours": 0.26, "longest_run": "Our DFT code, PBE+D3 relaxation in a fixed cell for the elastic constants (8 atoms, 2,420 k-points, 4 steps): 25 s on 16 vCPUs (AMD EPYC)"}, {"method": "rev-vdW-DF2", "program": "VASP 6.6.1", "structure_from": "rev-vdW-DF2", "calculation": "small strains", "values": {"bulk modulus": 199, "isotropic shear modulus": 125, "isotropic Young's modulus": 310}, "minus_measured": {"bulk modulus": -52, "isotropic shear modulus": 4, "isotropic Young's modulus": 18}}, {"method": "revPBE+D3", "program": "our DFT code", "structure_from": "revPBE+D3", "calculation": "small strains", "values": {"bulk modulus": 214, "isotropic shear modulus": 137, "isotropic Young's modulus": 339}, "minus_measured": {"bulk modulus": -37, "isotropic shear modulus": 16, "isotropic Young's modulus": 47}, "vCPU_hours": 0.41, "longest_run": "Our DFT code, revPBE+D3 relaxation in a fixed cell for the elastic constants (8 atoms, 2,420 k-points, 4 steps): 53 s on 16 vCPUs (Intel Xeon)"}, {"method": "rVV10", "program": "VASP 6.6.1", "structure_from": "rVV10", "calculation": "small strains", "values": {"bulk modulus": 193, "isotropic shear modulus": 120, "isotropic Young's modulus": 298}, "minus_measured": {"bulk modulus": -58, "isotropic shear modulus": -1, "isotropic Young's modulus": 6}}, {"method": "vdW-DF-cx", "program": "VASP 6.6.1", "structure_from": "vdW-DF-cx", "calculation": "small strains", "values": {"bulk modulus": 204, "isotropic shear modulus": 128, "isotropic Young's modulus": 318}, "minus_measured": {"bulk modulus": -47, "isotropic shear modulus": 7, "isotropic Young's modulus": 26}}, {"method": "vdW-DF2", "program": "VASP 6.6.1", "structure_from": "vdW-DF2", "calculation": "small strains", "values": {"bulk modulus": 176, "isotropic shear modulus": 107, "isotropic Young's modulus": 266}, "minus_measured": {"bulk modulus": -75, "isotropic shear modulus": -14, "isotropic Young's modulus": -26}}, {"method": "vdW-DF3-opt2", "program": "VASP 6.6.1", "structure_from": "vdW-DF3-opt2", "calculation": "small strains", "values": {"bulk modulus": 200, "isotropic shear modulus": 126, "isotropic Young's modulus": 312}, "minus_measured": {"bulk modulus": -51, "isotropic shear modulus": 5, "isotropic Young's modulus": 20}}], "meta-GGAs": [{"method": "LAK", "program": "VASP 6.6.1", "structure_from": "LAK", "calculation": "small strains", "values": {"bulk modulus": 206, "isotropic shear modulus": 128, "isotropic Young's modulus": 319}, "minus_measured": {"bulk modulus": -45, "isotropic shear modulus": 7, "isotropic Young's modulus": 27}}, {"method": "MS2", "program": "VASP 6.6.1", "structure_from": "MS2", "calculation": "small strains", "values": {"bulk modulus": 208, "isotropic shear modulus": 132, "isotropic Young's modulus": 328}, "minus_measured": {"bulk modulus": -43, "isotropic shear modulus": 11, "isotropic Young's modulus": 36}}, {"method": "OFR2", "program": "VASP 6.6.1", "structure_from": "OFR2", "calculation": "small strains", "values": {"bulk modulus": 206, "isotropic shear modulus": 125, "isotropic Young's modulus": 313}, "minus_measured": {"bulk modulus": -45, "isotropic shear modulus": 4, "isotropic Young's modulus": 21}}, {"method": "revTPSS", "program": "VASP 6.6.1", "structure_from": "revTPSS", "calculation": "small strains", "values": {"bulk modulus": 207, "isotropic shear modulus": 132, "isotropic Young's modulus": 326}, "minus_measured": {"bulk modulus": -44, "isotropic shear modulus": 11, "isotropic Young's modulus": 34}}, {"method": "r²SCAN", "program": "our DFT code", "structure_from": "r²SCAN", "calculation": "small strains", "values": {"bulk modulus": 208, "isotropic shear modulus": 129, "isotropic Young's modulus": 321}, "minus_measured": {"bulk modulus": -43, "isotropic shear modulus": 8, "isotropic Young's modulus": 29}, "vCPU_hours": 0.55, "longest_run": "Our DFT code, r²SCAN relaxation in a fixed cell for the elastic constants (8 atoms, 2,420 k-points, 4 steps): 53 s on 16 vCPUs (Intel Xeon)"}, {"method": "r²SCAN", "program": "VASP 6.6.1", "structure_from": "r²SCAN", "calculation": "small strains", "values": {"bulk modulus": 208, "isotropic shear modulus": 129, "isotropic Young's modulus": 321}, "minus_measured": {"bulk modulus": -43, "isotropic shear modulus": 8, "isotropic Young's modulus": 29}}, {"method": "r²SCAN+D3", "program": "our DFT code", "structure_from": "r²SCAN+D3", "calculation": "small strains", "values": {"bulk modulus": 214, "isotropic shear modulus": 133, "isotropic Young's modulus": 331}, "minus_measured": {"bulk modulus": -37, "isotropic shear modulus": 12, "isotropic Young's modulus": 39}, "vCPU_hours": 1.1, "longest_run": "Our DFT code, r²SCAN+D3 relaxation in a fixed cell for the elastic constants (8 atoms, 2,420 k-points, 5 steps): 2.1 min on 16 vCPUs (Intel Xeon)"}, {"method": "r²SCAN+D4", "program": "our DFT code", "structure_from": "r²SCAN+D4", "calculation": "small strains", "values": {"bulk modulus": 211, "isotropic shear modulus": 131, "isotropic Young's modulus": 325}, "minus_measured": {"bulk modulus": -40, "isotropic shear modulus": 10, "isotropic Young's modulus": 33}, "vCPU_hours": 0.8, "longest_run": "Our DFT code, r²SCAN+D4 relaxation in a fixed cell for the elastic constants (8 atoms, 2,420 k-points, 4 steps): 78 s on 16 vCPUs (Intel Xeon)"}, {"method": "r²SCAN+rVV10", "program": "our DFT code", "structure_from": "r²SCAN+rVV10", "calculation": "small strains", "values": {"bulk modulus": 212, "isotropic shear modulus": 131, "isotropic Young's modulus": 326}, "minus_measured": {"bulk modulus": -39, "isotropic shear modulus": 10, "isotropic Young's modulus": 34}, "vCPU_hours": 0.64, "longest_run": "Our DFT code, r²SCAN+rVV10 relaxation in a fixed cell for the elastic constants (8 atoms, 2,420 k-points, 5 steps): 70 s on 16 vCPUs (AMD EPYC)"}, {"method": "r²SCAN, Reuss's bound at 300 K", "program": "Our DFT code; the learned potential PET-OMAD; the learned potential PET-MAD; the learned potential PET-OMat", "structure_from": "r²SCAN", "calculation": "quasi-harmonic phonons", "notes": ["Learned potentials only chose its wavevectors and screened its stability."], "values": {"bulk modulus": 201}, "details": {"bulk modulus": "and 206.7 at 0 K without vibrations"}, "minus_measured": {"bulk modulus": -50}, "vCPU_hours": 1.9, "longest_run": "Our DFT code, r²SCAN single point (32 atoms, 72 k-points): 71 s on 16 vCPUs (Intel Xeon)"}, {"method": "SCAN", "program": "VASP 6.6.1", "structure_from": "SCAN", "calculation": "small strains", "values": {"bulk modulus": 210, "isotropic shear modulus": 128, "isotropic Young's modulus": 319}, "minus_measured": {"bulk modulus": -41, "isotropic shear modulus": 7, "isotropic Young's modulus": 27}}], "hybrid functionals": [{"method": "B3LYP", "program": "our DFT code", "structure_from": "B3LYP", "calculation": "small strains in a hybrid", "notes": ["Our DFT code strained the relaxed crystal in B3LYP. Its stresses are corrected for a coarse k-mesh by runs of r²SCAN."], "caution": "Some of these results are doubtful; see the notes after them.", "values": {"bulk modulus": 190, "isotropic shear modulus": 107, "isotropic Young's modulus": 270}, "minus_measured": {"bulk modulus": -61, "isotropic shear modulus": -14, "isotropic Young's modulus": -22}, "vCPU_hours": 3.8, "longest_run": "Our DFT code, B3LYP relaxation in a fixed cell for the elastic constants (8 atoms, 128 k-points, 6 steps): 4.4 min on 16 vCPUs (AMD EPYC)", "notes_on_the_results": {"notes": ["With 162 k-points on the coarse mesh in place of 128, the bulk and shear moduli are 190 and 113 GPa, and single strains' stiffnesses move by up to 17%."]}}, {"method": "HSE06", "program": "our DFT code", "structure_from": "HSE06", "calculation": "small strains in HSE06", "notes": ["Our DFT code strained the relaxed crystal in HSE06. Its stresses are corrected for a coarse k-mesh by runs of r²SCAN."], "caution": "Some of these results are doubtful; see the notes after them.", "values": {"bulk modulus": 206, "isotropic shear modulus": 129, "isotropic Young's modulus": 320}, "minus_measured": {"bulk modulus": -45, "isotropic shear modulus": 8, "isotropic Young's modulus": 28}, "vCPU_hours": 3.0, "longest_run": "Our DFT code, HSE06 relaxation in a fixed cell for the elastic constants (8 atoms, 128 k-points, 5 steps): 1.9 min on 16 vCPUs (Intel Xeon)", "notes_on_the_results": {"notes": ["With 162 k-points on the coarse mesh in place of 128, the bulk and shear moduli are 206 and 129 GPa, and single strains' stiffnesses move by up to 3%."]}}, {"method": "HSE06+D3", "program": "our DFT code", "structure_from": "HSE06+D3", "calculation": "small strains in HSE06", "notes": ["Our DFT code strained the relaxed crystal in HSE06+D3. Its stresses are corrected for a coarse k-mesh by runs of r²SCAN+rVV10."], "caution": "Some of these results are doubtful; see the notes after them.", "values": {"bulk modulus": 226, "isotropic shear modulus": 141, "isotropic Young's modulus": 350}, "minus_measured": {"bulk modulus": -25, "isotropic shear modulus": 20, "isotropic Young's modulus": 58}, "vCPU_hours": 2.5, "longest_run": "Our DFT code, HSE06+D3 relaxation in a fixed cell for the elastic constants (8 atoms, 128 k-points, 5 steps): 88 s on 16 vCPUs (AMD EPYC)", "notes_on_the_results": {"notes": ["With 162 k-points on the coarse mesh in place of 128, the bulk and shear moduli are 226 and 140 GPa, and single strains' stiffnesses move by up to 3%."]}}, {"method": "HSEsol", "program": "our DFT code", "structure_from": "HSEsol", "calculation": "small strains in a hybrid", "notes": ["Our DFT code strained the relaxed crystal in HSEsol. Its stresses are corrected for a coarse k-mesh by runs of r²SCAN."], "caution": "Some of these results are doubtful; see the notes after them.", "values": {"bulk modulus": 213, "isotropic shear modulus": 134, "isotropic Young's modulus": 332}, "minus_measured": {"bulk modulus": -38, "isotropic shear modulus": 13, "isotropic Young's modulus": 40}, "vCPU_hours": 2.8, "longest_run": "Our DFT code, HSEsol relaxation in a fixed cell for the elastic constants (8 atoms, 128 k-points, 5 steps): 2.6 min on 16 vCPUs (AMD EPYC)", "notes_on_the_results": {"notes": ["With 162 k-points on the coarse mesh in place of 128, the bulk and shear moduli are 213 and 135 GPa, and single strains' stiffnesses move by up to 3%."]}}, {"method": "PBE0", "program": "our DFT code", "structure_from": "PBE0", "calculation": "small strains in a hybrid", "notes": ["Our DFT code strained the relaxed crystal in PBE0. Its stresses are corrected for a coarse k-mesh by runs of r²SCAN."], "caution": "Some of these results are doubtful; see the notes after them.", "values": {"bulk modulus": 206, "isotropic shear modulus": 113, "isotropic Young's modulus": 286}, "minus_measured": {"bulk modulus": -45, "isotropic shear modulus": -8, "isotropic Young's modulus": -6}, "vCPU_hours": 4.0, "longest_run": "Our DFT code, PBE0 relaxation in a fixed cell for the elastic constants (8 atoms, 128 k-points, 6 steps): 4.7 min on 16 vCPUs (AMD EPYC)", "notes_on_the_results": {"notes": ["With 162 k-points on the coarse mesh in place of 128, the bulk and shear moduli are 205 and 118 GPa, and single strains' stiffnesses move by up to 22%."]}}, {"method": "r²SCAN0", "program": "our DFT code", "structure_from": "r²SCAN0", "calculation": "small strains in a hybrid", "notes": ["Our DFT code strained the relaxed crystal in r²SCAN0. Its stresses are corrected for a coarse k-mesh by runs of r²SCAN."], "caution": "Some of these results are doubtful; see the notes after them.", "values": {"bulk modulus": 219, "isotropic shear modulus": 128, "isotropic Young's modulus": 321}, "minus_measured": {"bulk modulus": -32, "isotropic shear modulus": 7, "isotropic Young's modulus": 29}, "vCPU_hours": 4.1, "longest_run": "Our DFT code, r²SCAN0 relaxation in a fixed cell for the elastic constants (8 atoms, 128 k-points, 7 steps): 3.5 min on 16 vCPUs (Intel Xeon)", "notes_on_the_results": {"notes": ["With 162 k-points on the coarse mesh in place of 128, the bulk and shear moduli are 217 and 112 GPa, and single strains' stiffnesses move by up to 22%."]}}, {"method": "r²SCANh", "program": "our DFT code", "structure_from": "r²SCANh", "calculation": "small strains in a hybrid", "notes": ["Our DFT code strained the relaxed crystal in r²SCANh. Its stresses are corrected for a coarse k-mesh by runs of r²SCAN."], "caution": "Some of these results are doubtful; see the notes after them.", "values": {"bulk modulus": 209, "isotropic shear modulus": 127, "isotropic Young's modulus": 317}, "minus_measured": {"bulk modulus": -42, "isotropic shear modulus": 6, "isotropic Young's modulus": 25}, "vCPU_hours": 3.0, "longest_run": "Our DFT code, r²SCANh relaxation in a fixed cell for the elastic constants (8 atoms, 128 k-points, 5 steps): 2.3 min on 16 vCPUs (AMD EPYC)", "notes_on_the_results": {"notes": ["With 162 k-points on the coarse mesh in place of 128, the bulk and shear moduli are 209 and 125 GPa, and single strains' stiffnesses move by up to 6%."]}}], "the RPA": [{"method": "RPA", "program": "VASP 6.6.1; our DFT code", "structure_from": "r²SCAN", "calculation": "the RPA on the bulk modulus", "uncertainty_of_the_calculation": {"bulk modulus": 16}, "values": {"bulk modulus": 202}, "minus_measured": {"bulk modulus": -49}}]}, "without_a_value": [{"methods": ["AFQMC on the volume, on r²SCAN in our DFT code"], "why": "Our set-up doesn't run it: AFQMC isn't set up for Ta, for want of an atomic dataset with which its Hartree–Fock and RPA parts are known to be sound."}, {"methods": ["quasi-harmonic phonons in a learned potential (potential: PET-MAD), on r²SCAN in our DFT code"], "why": "It ran, and gave no value of this that we count. Its report says: The bulk modulus, 153.0 GPa in the static crystal, changes far more steeply with that than a crystal's usually does. So the 141.0 GPa that it comes to when warm isn't counted as a result, and the coefficients, which are divided by it, are less sure."}], "notes_on_the_results": {"notes_on_several_methods": [{"methods": ["B3LYP", "HSE06", "HSE06+D3", "HSEsol", "PBE0", "r²SCAN0", "r²SCANh"], "note": "r²SCAN has next to no gap there, so that correction is rough."}]}}